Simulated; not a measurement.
{"formula": "Cr3C2", "space_group": "Pnma", "property": "stiffness", "units": {"bulk modulus": "GPa"}, "notes": ["Crystals usually soften as they warm, so a modulus that is measured at room temperature tends to lie below the true one at 0 K.", "The starting structure is a measured one from the Crystallography Open Database, with 20 atoms in the primitive cell.", "Each ground state has the lowest of a few collinear magnetic orders, which needn't be the real crystal's.", "A method without structure_from relaxed the crystal itself. Its time sums all of its runs on this crystal, with any search of magnetic orders. A method with structure_from starts from that ground state, whose runs its time leaves out, and so does one with relaxed_again_from, which then relaxes the crystal by its own method. Runs on elements and free atoms, which many crystals share, are mostly left out too. Machines differ, so like runs' times can differ severalfold. K-points are counted before symmetry."], "measured": [{"quantity": "bulk modulus", "value": 292, "conditions": "give or take 18, at room temperature, by x-ray diffraction under pressure, on a powder", "source": "Xiong et al., Chinese Physics B, 2020"}], "calculated": {"the local density approximation": [{"method": "LDA", "program": "our DFT code", "structure_from": "LDA", "calculation": "small strains", "values": {"bulk modulus": 370}, "minus_measured": {"bulk modulus": 78}, "vCPU_hours": 5.5, "longest_run": "Our DFT code, LDA relaxation in a fixed cell for the elastic constants (20 atoms, 1,950 k-points, 6 steps): 7.0 min on 16 vCPUs (Intel Xeon)"}], "GGAs": [{"method": "AM05", "program": "VASP 6.6.1", "structure_from": "AM05", "calculation": "small strains", "values": {"bulk modulus": 352}, "minus_measured": {"bulk modulus": 60}}, {"method": "BLYP", "program": "our DFT code", "structure_from": "BLYP", "calculation": "small strains", "values": {"bulk modulus": 284}, "minus_measured": {"bulk modulus": -8}, "vCPU_hours": 8.4, "longest_run": "Our DFT code, BLYP relaxation in a fixed cell for the elastic constants (20 atoms, 1,728 k-points, 7 steps): 8.6 min on 16 vCPUs (Intel Xeon)"}, {"method": "PBE", "program": "our DFT code", "structure_from": "PBE", "calculation": "small strains", "values": {"bulk modulus": 322}, "minus_measured": {"bulk modulus": 30}, "vCPU_hours": 9.3, "longest_run": "Our DFT code, PBE relaxation in a fixed cell for the elastic constants (20 atoms, 1,872 k-points, 6 steps): 7.4 min on 16 vCPUs (Intel Xeon)"}, {"method": "PBEsol", "program": "our DFT code", "structure_from": "PBEsol", "calculation": "small strains", "values": {"bulk modulus": 350}, "minus_measured": {"bulk modulus": 58}, "vCPU_hours": 6.2, "longest_run": "Our DFT code, PBEsol relaxation in a fixed cell for the elastic constants (20 atoms, 1,872 k-points, 6 steps): 6.2 min on 16 vCPUs (Intel Xeon)"}, {"method": "revPBE", "program": "our DFT code", "structure_from": "revPBE", "calculation": "small strains", "values": {"bulk modulus": 309}, "minus_measured": {"bulk modulus": 17}, "vCPU_hours": 9.3, "longest_run": "Our DFT code, revPBE relaxation in a fixed cell for the elastic constants (20 atoms, 1,728 k-points, 7 steps): 11 min on 16 vCPUs (Intel Xeon)"}, {"method": "RPBE", "program": "our DFT code", "structure_from": "RPBE", "calculation": "small strains", "values": {"bulk modulus": 305}, "minus_measured": {"bulk modulus": 13}, "vCPU_hours": 7.3, "longest_run": "Our DFT code, RPBE relaxation in a fixed cell for the elastic constants (20 atoms, 1,728 k-points, 7 steps): 8.3 min on 16 vCPUs (Intel Xeon)"}], "GGAs with dispersion forces": [{"method": "BEEF-vdW", "program": "VASP 6.6.1", "structure_from": "BEEF-vdW", "calculation": "small strains", "values": {"bulk modulus": 316}, "minus_measured": {"bulk modulus": 24}}, {"method": "optB86b-vdW", "program": "VASP 6.6.1", "structure_from": "optB86b-vdW", "calculation": "small strains", "values": {"bulk modulus": 333}, "minus_measured": {"bulk modulus": 41}}, {"method": "optB88-vdW", "program": "VASP 6.6.1", "structure_from": "optB88-vdW", "calculation": "small strains", "values": {"bulk modulus": 320}, "minus_measured": {"bulk modulus": 28}}, {"method": "PBE+D3", "program": "our DFT code", "structure_from": "PBE+D3", "calculation": "small strains", "values": {"bulk modulus": 340}, "minus_measured": {"bulk modulus": 48}, "vCPU_hours": 6.2, "longest_run": "Our DFT code, PBE+D3 relaxation in a fixed cell for the elastic constants (20 atoms, 1,872 k-points, 6 steps): 5.7 min on 16 vCPUs (AMD EPYC)"}, {"method": "rev-vdW-DF2", "program": "VASP 6.6.1", "structure_from": "rev-vdW-DF2", "calculation": "small strains", "values": {"bulk modulus": 331}, "minus_measured": {"bulk modulus": 39}}, {"method": "revPBE+D3", "program": "our DFT code", "structure_from": "revPBE+D3", "calculation": "small strains", "values": {"bulk modulus": 346}, "minus_measured": {"bulk modulus": 54}, "vCPU_hours": 4.8, "longest_run": "Our DFT code, revPBE+D3 relaxation in a fixed cell for the elastic constants (20 atoms, 1,872 k-points, 6 steps): 4.9 min on 16 vCPUs (Intel Xeon)"}, {"method": "rVV10", "program": "VASP 6.6.1", "structure_from": "rVV10", "calculation": "small strains", "values": {"bulk modulus": 309}, "minus_measured": {"bulk modulus": 17}}, {"method": "vdW-DF-cx", "program": "VASP 6.6.1", "structure_from": "vdW-DF-cx", "calculation": "small strains", "values": {"bulk modulus": 343}, "minus_measured": {"bulk modulus": 51}}, {"method": "vdW-DF2", "program": "VASP 6.6.1", "structure_from": "vdW-DF2", "calculation": "small strains", "values": {"bulk modulus": 270}, "minus_measured": {"bulk modulus": -22}}, {"method": "vdW-DF3-opt2", "program": "VASP 6.6.1", "structure_from": "vdW-DF3-opt2", "calculation": "small strains", "values": {"bulk modulus": 334}, "minus_measured": {"bulk modulus": 42}}], "meta-GGAs": [{"method": "OFR2", "program": "VASP 6.6.1", "structure_from": "OFR2", "calculation": "small strains", "values": {"bulk modulus": 334}, "minus_measured": {"bulk modulus": 42}}, {"method": "revTPSS", "program": "VASP 6.6.1", "structure_from": "revTPSS", "calculation": "small strains", "values": {"bulk modulus": 345}, "minus_measured": {"bulk modulus": 53}}, {"method": "r²SCAN", "program": "our DFT code", "structure_from": "r²SCAN", "calculation": "small strains", "magnetic_order_of_its_ground_state": "antiferromagnetic", "values": {"bulk modulus": 233}, "minus_measured": {"bulk modulus": -59}, "vCPU_hours": 72, "longest_run": "Our DFT code, r²SCAN relaxation in a fixed cell for the elastic constants (20 atoms, 1,452 k-points, spin-polarised, 8 steps): 63 min on 16 vCPUs (Intel Xeon)"}, {"method": "r²SCAN+D3", "program": "our DFT code", "structure_from": "r²SCAN+D3", "calculation": "small strains", "magnetic_order_of_its_ground_state": "antiferromagnetic", "values": {"bulk modulus": 245}, "minus_measured": {"bulk modulus": -47}, "vCPU_hours": 96, "longest_run": "Our DFT code, r²SCAN+D3 relaxation in a fixed cell for the elastic constants (20 atoms, 1,452 k-points, spin-polarised, 8 steps): 68 min on 16 vCPUs (Intel Xeon)"}, {"method": "r²SCAN+D4", "program": "our DFT code", "structure_from": "r²SCAN+D4", "calculation": "small strains", "magnetic_order_of_its_ground_state": "antiferromagnetic", "values": {"bulk modulus": 241}, "minus_measured": {"bulk modulus": -51}, "vCPU_hours": 54, "longest_run": "Our DFT code, r²SCAN+D4 relaxation in a fixed cell for the elastic constants (20 atoms, 1,452 k-points, spin-polarised, 8 steps): 38 min on 16 vCPUs (AMD EPYC)"}, {"method": "r²SCAN+rVV10", "program": "our DFT code", "structure_from": "r²SCAN+rVV10", "calculation": "small strains", "magnetic_order_of_its_ground_state": "antiferromagnetic", "values": {"bulk modulus": 242}, "minus_measured": {"bulk modulus": -50}, "vCPU_hours": 92, "longest_run": "Our DFT code, r²SCAN+rVV10 relaxation in a fixed cell for the elastic constants (20 atoms, 1,452 k-points, spin-polarised, 8 steps): 96 min on 16 vCPUs (Intel Xeon)"}, {"method": "SCAN", "program": "VASP 6.6.1", "structure_from": "SCAN", "calculation": "small strains", "magnetic_order_of_its_ground_state": "antiferromagnetic", "values": {"bulk modulus": 244}, "minus_measured": {"bulk modulus": -48}}], "hybrid functionals": [{"method": "HSEsol", "program": "our DFT code", "structure_from": "HSEsol", "calculation": "small strains in a hybrid", "magnetic_order_of_its_ground_state": "antiferromagnetic", "notes": ["Those differ slightly, which adds to the error of any difference between the runs, and can by itself fail a check."], "caution": "Some of these results are doubtful; see the notes after them.", "values": {"bulk modulus": 234}, "minus_measured": {"bulk modulus": -58}, "vCPU_hours": 128, "longest_run": "Our DFT code, HSEsol relaxation in a fixed cell for the elastic constants (20 atoms, 24 k-points, spin-polarised, 8 steps): 52 min on 16 vCPUs (Intel Xeon)", "notes_on_the_results": {"notes": ["Our DFT code strained the relaxed crystal in HSEsol. Its largest moment is 2.21 μB. Its stresses are corrected for a coarse k-mesh by runs of r²SCAN.", "r²SCAN has next to no gap there, so that correction is rough.", "With 30 k-points on the coarse mesh in place of 24, the bulk and shear moduli are 230 and 183 GPa, and single strains' stiffnesses move by up to 16%."]}}]}, "without_a_value": [{"methods": ["small strains, on LAK in VASP"], "why": "It wasn't run, since the ground state that it starts from stopped without a result."}, {"methods": ["small strains, on r²SCAN in VASP"], "why": "It ran, and gave no value of this that we count. Its report says: Stiffness: no result. A strained cell's calculation didn't finish."}, {"methods": ["small strains, on PBE+U in our DFT code"], "why": "Our set-up doesn't run it: It has no ground state to start from. PBE+U's Hubbard U and elements' energies were fitted to oxides, and don't hold in an alloy."}, {"methods": ["small strains in HSE06, on HSE06 in our DFT code"], "why": "Our set-up doesn't run it: It has no ground state to start from. The electrons lost their state as the crystal relaxed in HSE06."}, {"methods": ["small strains in HSE06, on HSE06+D3 in our DFT code"], "why": "It ran, and gave no value of this that we count. Its report says: There are no reliable elastic constants in HSE06+D3. A strained cell lies 10.6 meV per atom lower than it would if its stress were linear in the strain, so the stresses give no reliable elastic constants. That can happen where a strain lets an open shell's orbitals or spins settle into another state, or where the crystal is near an instability."}, {"methods": ["small strains in a hybrid, on PBE0 in our DFT code"], "why": "It ran, and gave no value of this that we count. Its report says: There are no reliable elastic constants in PBE0. A strained cell lies 19.9 meV per atom lower than it would if its stress were linear in the strain, so the stresses give no reliable elastic constants. That can happen where a strain lets an open shell's orbitals or spins settle into another state, or where the crystal is near an instability."}, {"methods": ["small strains in a hybrid, on B3LYP in our DFT code"], "why": "It ran, and gave no value of this that we count. Its report says: There are no reliable elastic constants in B3LYP. A strained cell lies 30.1 meV per atom higher than it would if its stress were linear in the strain, so the stresses give no reliable elastic constants. That can happen where a strain lets an open shell's orbitals or spins settle into another state, or where the crystal is near an instability."}, {"methods": ["small strains in a hybrid, on r²SCANh in our DFT code"], "why": "It ran, and gave no value of this that we count. Its report says: There are no reliable elastic constants in r²SCANh. A strained cell lies 2.9 meV per atom lower than it would if its stress were linear in the strain, so the stresses give no reliable elastic constants. That can happen where a strain lets an open shell's orbitals or spins settle into another state, or where the crystal is near an instability."}, {"methods": ["small strains in a hybrid, on r²SCAN0 in our DFT code"], "why": "It ran, and gave no value of this that we count. Its report says: There are no reliable elastic constants in r²SCAN0. A strained cell lies 3.3 meV per atom higher than it would if its stress were linear in the strain, so the stresses give no reliable elastic constants. That can happen where a strain lets an open shell's orbitals or spins settle into another state, or where the crystal is near an instability."}, {"methods": ["small strains, on MS2 in VASP"], "why": "It ran, and gave no value of this that we count. Its report says: Stiffness: no reliable result. A strained cell lies 0.7 meV per atom higher than it would if its stress were linear in the strain, so the stresses give no reliable elastic constants. That can happen where a strain lets an open shell's orbitals or spins settle into another state, or where the crystal is near an instability."}]}